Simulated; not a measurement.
{"formula": "ScPd", "space_group": "Pm-3m", "property": "formation and cohesive energy", "units": {"formation energy": "eV per atom", "cohesive energy": "eV per atom"}, "notes": ["A measured enthalpy of formation is usually for about 298 K, and from the elements in their standard states. It includes zero-point motion and the heat that the compound and its elements take up from 0 K, which a calculated formation energy leaves out.", "The measured volume is a single paper's, mostly at room temperature, and other papers' can differ from it by 1 or 2%.", "The starting structure is a measured one from the Crystallography Open Database, with 2 atoms in the primitive cell.", "A method without structure_from relaxed the crystal itself. Its time sums all of its runs on this crystal, with any search of magnetic orders. A method with structure_from starts from that ground state, whose runs its time leaves out, and so does one with relaxed_again_from, which then relaxes the crystal by its own method. Runs on elements and free atoms, which many crystals share, are mostly left out too. Machines differ, so like runs' times can differ severalfold. K-points are counted before symmetry."], "measured": [{"quantity": "enthalpy of formation", "value": -0.925, "conditions": "give or take 0.023, by direct synthesis calorimetry, taken here to be of the form with space group Pm-3m", "source": "Selhaoui and Kleppa, Journal of Alloys and Compounds, 1993"}, {"quantity": "cohesive energy", "value": 4.84, "conditions": "as an enthalpy, which we made from the first enthalpy of formation above and the elements' measured enthalpies of atomisation at 298 K", "source": "for the elements, McBride et al., NASA Glenn Coefficients for Calculating Thermodynamic Properties of Individual Species, 2002; Li, A Compendium of Geochemistry, 2000, Table I-2, mostly from the NBS tables of 1982", "remark": "Vibrations, and the free atoms' spin–orbit coupling, usually put such a value below the cohesive energy that is calculated without them, most of all with light or with heavy elements."}], "calculated": {"learned potentials": [{"method": "MACE-MPA-0 (a learned potential that was trained on PBE), at its own relaxed structure and not DFT's", "program": "UPET 0.3.1; MACE 0.3.16; ASE 3.30", "values": {"formation energy": -0.9}, "minus_measured": {"formation energy": 0.025}, "vCPU_hours": 0.3, "longest_run": "The learned potentials MACE-MPA-0, PET-MAD, PET-OMat and PET-OMATPES, relaxation in each (14 atoms): 31 s on 4 vCPUs (AMD EPYC)", "time_is_shared_with": ["PET-MAD", "PET-OMATPES", "PET-OMat"]}, {"method": "PET-MAD (a learned potential that was trained on r²SCAN), at its own relaxed structure and not DFT's", "program": "UPET 0.3.1; MACE 0.3.16; ASE 3.30", "values": {"formation energy": -0.93}, "minus_measured": {"formation energy": -0.005}, "vCPU_hours": 0.3, "longest_run": "The learned potentials MACE-MPA-0, PET-MAD, PET-OMat and PET-OMATPES, relaxation in each (14 atoms): 31 s on 4 vCPUs (AMD EPYC)", "time_is_shared_with": ["PET-OMATPES", "PET-OMat", "MACE-MPA-0"]}, {"method": "PET-OMat (a learned potential that was trained on PBE), at its own relaxed structure and not DFT's", "program": "UPET 0.3.1; MACE 0.3.16; ASE 3.30", "values": {"formation energy": -0.893}, "minus_measured": {"formation energy": 0.032}, "vCPU_hours": 0.3, "longest_run": "The learned potentials MACE-MPA-0, PET-MAD, PET-OMat and PET-OMATPES, relaxation in each (14 atoms): 31 s on 4 vCPUs (AMD EPYC)", "time_is_shared_with": ["PET-MAD", "PET-OMATPES", "MACE-MPA-0"]}, {"method": "PET-OMATPES (a learned potential that was trained on r²SCAN), at its own relaxed structure and not DFT's", "program": "UPET 0.3.1; MACE 0.3.16; ASE 3.30", "values": {"formation energy": -0.923}, "minus_measured": {"formation energy": 0.002}, "vCPU_hours": 0.3, "longest_run": "The learned potentials MACE-MPA-0, PET-MAD, PET-OMat and PET-OMATPES, relaxation in each (14 atoms): 31 s on 4 vCPUs (AMD EPYC)", "time_is_shared_with": ["PET-MAD", "PET-OMat", "MACE-MPA-0"]}], "the local density approximation": [{"method": "LDA", "program": "our DFT code", "notes": ["Its PAW files were made for PBE, and in tests two programs' LDA formation energies typically differed by 0.01 eV per atom, and by 0.02 in oxides."], "values": {"formation energy": -0.924}, "minus_measured": {"formation energy": 0.001}, "volume_above_measured_percent": -4.8, "vCPU_hours": 0.019, "longest_run": "Our DFT code, LDA relaxation (2 atoms, 6,912 k-points, 4 steps): 6 s on 4 vCPUs (AMD EPYC)"}], "GGAs": [{"method": "AM05", "program": "VASP 6.6.1", "values": {"formation energy": -0.874}, "minus_measured": {"formation energy": 0.051}, "volume_above_measured_percent": -1.4}, {"method": "BLYP", "program": "our DFT code", "notes": ["Its formation energy is from hcp Sc (space group P6_3/mmc) and fcc Pd (space group Fm-3m, ferromagnetic in BLYP, unlike the real metal)."], "values": {"formation energy": -0.967}, "minus_measured": {"formation energy": -0.042}, "volume_above_measured_percent": 6.8, "vCPU_hours": 0.07, "longest_run": "Our DFT code, BLYP single point (4 atoms, 1,024 k-points, spin-polarised, light settings): 13 s on 4 vCPUs (AMD EPYC)"}, {"method": "PBE", "program": "VASP 6.6.1", "notes": ["Its formation energy is from hcp Sc (space group P6_3/mmc) and fcc Pd (space group Fm-3m, ferromagnetic in PBE, unlike the real metal)."], "values": {"formation energy": -0.896}, "minus_measured": {"formation energy": 0.029}, "volume_above_measured_percent": 2.9}, {"method": "PBE", "program": "our DFT code", "values": {"formation energy": -0.895}, "minus_measured": {"formation energy": 0.03}, "volume_above_measured_percent": 2.9, "vCPU_hours": 0.039, "longest_run": "Our DFT code, PBE single point (4 atoms, 1,024 k-points, spin-polarised, light settings): 7 s on 4 vCPUs (AMD EPYC)"}, {"method": "PBEsol", "program": "our DFT code", "values": {"formation energy": -0.899}, "minus_measured": {"formation energy": 0.026}, "volume_above_measured_percent": -1.5, "vCPU_hours": 0.04, "longest_run": "Our DFT code, PBEsol single point (4 atoms, 1,024 k-points, spin-polarised, light settings): 7 s on 4 vCPUs (AMD EPYC)"}, {"method": "PBEsol", "program": "VASP 6.6.1", "values": {"formation energy": -0.902}, "minus_measured": {"formation energy": 0.023}, "volume_above_measured_percent": -1.5, "notes_on_the_results": {"notes": ["Its formation energy is from hcp Sc (space group P6_3/mmc) and fcc Pd (space group Fm-3m, ferromagnetic in PBEsol, unlike the real metal)."]}}, {"method": "revPBE", "program": "our DFT code", "values": {"formation energy": -0.882}, "minus_measured": {"formation energy": 0.043}, "volume_above_measured_percent": 5.2, "vCPU_hours": 0.039, "longest_run": "Our DFT code, revPBE single point (4 atoms, 1,024 k-points, spin-polarised, light settings): 7 s on 4 vCPUs (AMD EPYC)", "notes_on_the_results": {"notes": ["Its formation energy is from hcp Sc (space group P6_3/mmc, ferromagnetic in revPBE, unlike the real metal) and fcc Pd (space group Fm-3m, ferromagnetic in revPBE, unlike the real metal)."]}}, {"method": "RPBE", "program": "our DFT code", "notes": ["Its formation energy is from hcp Sc (space group P6_3/mmc, ferromagnetic in RPBE, unlike the real metal) and fcc Pd (space group Fm-3m, ferromagnetic in RPBE, unlike the real metal)."], "values": {"formation energy": -0.876}, "minus_measured": {"formation energy": 0.049}, "volume_above_measured_percent": 6.0, "vCPU_hours": 0.04, "longest_run": "Our DFT code, RPBE single point (4 atoms, 1,024 k-points, spin-polarised, light settings): 8 s on 4 vCPUs (AMD EPYC)"}], "GGAs with dispersion forces": [{"method": "BEEF-vdW", "program": "VASP 6.6.1", "values": {"formation energy": -0.875}, "minus_measured": {"formation energy": 0.05}, "volume_above_measured_percent": 4.3, "notes_on_the_results": {"notes": ["Its formation energy is from hcp Sc (space group P6_3/mmc, ferromagnetic in BEEF-vdW, unlike the real metal) and fcc Pd (space group Fm-3m, ferromagnetic in BEEF-vdW, unlike the real metal)."]}}, {"method": "optB86b-vdW", "program": "VASP 6.6.1", "values": {"formation energy": -0.92}, "minus_measured": {"formation energy": 0.005}, "volume_above_measured_percent": 0.0, "notes_on_the_results": {"notes": ["Its formation energy is from hcp Sc (space group P6_3/mmc) and fcc Pd (space group Fm-3m, ferromagnetic in optB86b-vdW, unlike the real metal)."]}}, {"method": "optB88-vdW", "program": "VASP 6.6.1", "values": {"formation energy": -0.95}, "minus_measured": {"formation energy": -0.025}, "volume_above_measured_percent": 1.4, "notes_on_the_results": {"notes": ["Its formation energy is from hcp Sc (space group P6_3/mmc) and fcc Pd (space group Fm-3m, ferromagnetic in optB88-vdW, unlike the real metal)."]}}, {"method": "PBE+D3", "program": "our DFT code", "values": {"formation energy": -0.91}, "minus_measured": {"formation energy": 0.015}, "volume_above_measured_percent": -1.5, "vCPU_hours": 0.04, "longest_run": "Our DFT code, PBE+D3 relaxation (2 atoms, 2,916 k-points, 5 steps): 6 s on 4 vCPUs (AMD EPYC)"}, {"method": "rev-vdW-DF2", "program": "VASP 6.6.1", "values": {"formation energy": -0.923}, "minus_measured": {"formation energy": 0.002}, "volume_above_measured_percent": 0.3, "notes_on_the_results": {"notes": ["Its formation energy is from hcp Sc (space group P6_3/mmc) and fcc Pd (space group Fm-3m, ferromagnetic in rev-vdW-DF2, unlike the real metal)."]}}, {"method": "revPBE+D3", "program": "our DFT code", "values": {"formation energy": -0.91}, "minus_measured": {"formation energy": 0.015}, "volume_above_measured_percent": -3.3, "vCPU_hours": 0.04, "longest_run": "Our DFT code, revPBE+D3 single point (4 atoms, 1,024 k-points, spin-polarised, light settings): 7 s on 4 vCPUs (AMD EPYC)"}, {"method": "rVV10", "program": "VASP 6.6.1", "values": {"formation energy": -0.891}, "minus_measured": {"formation energy": 0.034}, "volume_above_measured_percent": 4.0, "notes_on_the_results": {"notes": ["Its formation energy is from hcp Sc (space group P6_3/mmc) and fcc Pd (space group Fm-3m, ferromagnetic in rVV10, unlike the real metal)."]}}, {"method": "vdW-DF-cx", "program": "VASP 6.6.1", "values": {"formation energy": -0.912}, "minus_measured": {"formation energy": 0.013}, "volume_above_measured_percent": -1.2}, {"method": "vdW-DF2", "program": "VASP 6.6.1", "values": {"formation energy": -0.931}, "minus_measured": {"formation energy": -0.006}, "volume_above_measured_percent": 9.3, "notes_on_the_results": {"notes": ["Its formation energy is from hcp Sc (space group P6_3/mmc) and fcc Pd (space group Fm-3m, ferromagnetic in vdW-DF2, unlike the real metal)."]}}, {"method": "vdW-DF3-opt2", "program": "VASP 6.6.1", "values": {"formation energy": -0.925}, "minus_measured": {"formation energy": 0.0}, "volume_above_measured_percent": -0.2, "notes_on_the_results": {"notes": ["Its formation energy is from hcp Sc (space group P6_3/mmc) and fcc Pd (space group Fm-3m, ferromagnetic in vdW-DF3-opt2, unlike the real metal)."]}}, {"method": "BEEF-vdW, with its ensemble's spread", "program": "VASP 6.6.1", "relaxed_again_from": "r²SCAN", "uncertainty_of_the_calculation": {"formation energy": 0.1}, "values": {"formation energy": -0.875}, "minus_measured": {"formation energy": 0.05}}], "meta-GGAs": [{"method": "LAK", "program": "VASP 6.6.1", "notes": ["Its formation energy is from hcp Sc (space group P6_3/mmc, ferromagnetic in LAK, unlike the real metal) and fcc Pd (space group Fm-3m, ferromagnetic in LAK, unlike the real metal)."], "values": {"formation energy": -0.777}, "minus_measured": {"formation energy": 0.148}, "volume_above_measured_percent": 5.9}, {"method": "MS2", "program": "VASP 6.6.1", "values": {"formation energy": -0.872}, "minus_measured": {"formation energy": 0.053}, "volume_above_measured_percent": 0.5, "notes_on_the_results": {"notes": ["Its formation energy is from hcp Sc (space group P6_3/mmc, ferromagnetic in MS2, unlike the real metal) and fcc Pd (space group Fm-3m, ferromagnetic in MS2, unlike the real metal)."]}}, {"method": "revTPSS", "program": "VASP 6.6.1", "notes": ["In our tests this functional took one or more elements, which it isn't run on, to energies that seem too low by over 0.1 eV per atom. A compound could do the same."], "values": {"formation energy": -0.859}, "minus_measured": {"formation energy": 0.066}, "volume_above_measured_percent": -0.5, "notes_on_the_results": {"notes": ["Its formation energy is from hcp Sc (space group P6_3/mmc) and fcc Pd (space group Fm-3m, ferromagnetic in revTPSS, unlike the real metal)."]}}, {"method": "r²SCAN", "program": "our DFT code", "values": {"formation energy": -0.908, "cohesive energy": 4.97}, "minus_measured": {"formation energy": 0.017, "cohesive energy": 0.13}, "volume_above_measured_percent": 1.0, "vCPU_hours": 0.076, "longest_run": "Our DFT code, r²SCAN relaxation (2 atoms, 5,488 k-points, 4 steps): 15 s on 4 vCPUs (AMD EPYC)", "notes_on_the_results": {"notes": ["Its formation energy is from hcp Sc (space group P6_3/mmc, ferromagnetic in r²SCAN, unlike the real metal; the moments lower it by about 40 meV per atom) and fcc Pd (space group Fm-3m, ferromagnetic in r²SCAN, unlike the real metal; the moments lower it by about 10 meV per atom)."]}}, {"method": "r²SCAN", "program": "VASP 6.6.1", "values": {"formation energy": -0.911, "cohesive energy": 4.97}, "minus_measured": {"formation energy": 0.014, "cohesive energy": 0.13}, "volume_above_measured_percent": 1.0, "notes_on_the_results": {"notes": ["Its formation energy is from hcp Sc (space group P6_3/mmc, ferromagnetic in r²SCAN, unlike the real metal; the moments lower it by about 40 meV per atom) and fcc Pd (space group Fm-3m, ferromagnetic in r²SCAN, unlike the real metal; the moments lower it by about 10 meV per atom)."]}}, {"method": "r²SCAN", "program": "ABINIT 10.8.3", "values": {"formation energy": -0.907}, "minus_measured": {"formation energy": 0.018}, "volume_above_measured_percent": 1.4, "notes_on_the_results": {"notes": ["Its formation energy is from hcp Sc (space group P6_3/mmc, ferromagnetic in r²SCAN, unlike the real metal; the moments lower it by about 40 meV per atom) and fcc Pd (space group Fm-3m, ferromagnetic in r²SCAN, unlike the real metal; the moments lower it by about 10 meV per atom)."]}}, {"method": "r²SCAN+D3", "program": "our DFT code", "values": {"formation energy": -0.919}, "minus_measured": {"formation energy": 0.006}, "volume_above_measured_percent": -0.9, "vCPU_hours": 0.066, "longest_run": "Our DFT code, r²SCAN+D3 single point (4 atoms, 1,024 k-points, spin-polarised, light settings): 14 s on 4 vCPUs (AMD EPYC)", "notes_on_the_results": {"notes": ["Its formation energy is from hcp Sc (space group P6_3/mmc, ferromagnetic in r²SCAN+D3, unlike the real metal; the moments lower it by about 40 meV per atom) and fcc Pd (space group Fm-3m, ferromagnetic in r²SCAN+D3, unlike the real metal; the moments lower it by about 10 meV per atom)."]}}, {"method": "r²SCAN+D4", "program": "our DFT code", "values": {"formation energy": -0.91}, "minus_measured": {"formation energy": 0.015}, "volume_above_measured_percent": 0.2, "vCPU_hours": 0.064, "longest_run": "Our DFT code, r²SCAN+D4 single point (4 atoms, 1,024 k-points, spin-polarised, light settings): 14 s on 4 vCPUs (AMD EPYC)", "notes_on_the_results": {"notes": ["Its formation energy is from hcp Sc (space group P6_3/mmc, ferromagnetic in r²SCAN+D4, unlike the real metal; the moments lower it by about 40 meV per atom) and fcc Pd (space group Fm-3m, ferromagnetic in r²SCAN+D4, unlike the real metal; the moments lower it by about 10 meV per atom)."]}}, {"method": "r²SCAN+rVV10", "program": "our DFT code", "values": {"formation energy": -0.901, "cohesive energy": 5.23}, "minus_measured": {"formation energy": 0.024, "cohesive energy": 0.39}, "volume_above_measured_percent": -0.1, "vCPU_hours": 0.073, "longest_run": "Our DFT code, r²SCAN+rVV10 relaxation (2 atoms, 2,916 k-points, 5 steps): 11 s on 4 vCPUs (AMD EPYC)", "notes_on_the_results": {"notes": ["Its formation energy is from hcp Sc (space group P6_3/mmc, ferromagnetic in r²SCAN+rVV10, unlike the real metal; the moments lower it by about 40 meV per atom) and fcc Pd (space group Fm-3m, ferromagnetic in r²SCAN+rVV10, unlike the real metal; the moments lower it by about 10 meV per atom)."]}}, {"method": "SCAN", "program": "VASP 6.6.1", "notes": ["Its formation energy is from hcp Sc (space group P6_3/mmc, ferromagnetic in SCAN, unlike the real metal) and fcc Pd (space group Fm-3m, ferromagnetic in SCAN, unlike the real metal)."], "values": {"formation energy": -1.001}, "minus_measured": {"formation energy": -0.076}, "volume_above_measured_percent": -0.6}], "hybrid functionals": [{"method": "B3LYP", "program": "our DFT code", "values": {"formation energy": -1.065}, "minus_measured": {"formation energy": -0.14}, "volume_above_measured_percent": 4.6, "vCPU_hours": 0.87, "longest_run": "Our DFT code, B3LYP relaxation (2 atoms, 1,372 k-points, 5 steps): 85 s on 16 vCPUs (AMD EPYC)", "notes_on_the_results": {"notes": ["Its formation energy is from hcp Sc (space group P6_3/mmc, ferromagnetic in the lowest state that our search found in B3LYP, unlike the real metal) and fcc Pd (space group Fm-3m, ferromagnetic in the lowest state that our search found in B3LYP, unlike the real metal)."]}}, {"method": "HSE06", "program": "our DFT code", "notes": ["Its formation energy is from hcp Sc (space group P6_3/mmc, ferromagnetic in the lowest state that our search found in HSE06, unlike the real metal; the moments lower it by about 60 meV per atom) and fcc Pd (space group Fm-3m, ferromagnetic in the lowest state that our search found in HSE06, unlike the real metal; the moments lower it by about 50 meV per atom)."], "values": {"formation energy": -0.995}, "minus_measured": {"formation energy": -0.07}, "volume_above_measured_percent": 1.7, "vCPU_hours": 0.95, "longest_run": "Our DFT code, HSE06 relaxation (2 atoms, 1,372 k-points, 4 steps): 85 s on 16 vCPUs (AMD EPYC)"}, {"method": "HSE06", "program": "VASP 6.6.1", "notes": ["Its formation energy is from hcp Sc (space group P6_3/mmc, ferromagnetic in the lowest state that our search found in HSE06, unlike the real metal; the moments lower it by about 60 meV per atom) and fcc Pd (space group Fm-3m, ferromagnetic in the lowest state that our search found in HSE06, unlike the real metal; the moments lower it by about 50 meV per atom)."], "values": {"formation energy": -0.99}, "minus_measured": {"formation energy": -0.065}, "volume_above_measured_percent": 1.2}, {"method": "HSE06+D3", "program": "our DFT code", "values": {"formation energy": -1.032}, "minus_measured": {"formation energy": -0.107}, "volume_above_measured_percent": -3.9, "vCPU_hours": 1.2, "longest_run": "Our DFT code, HSE06+D3 relaxation (2 atoms, 1,372 k-points, 5 steps): 2.1 min on 16 vCPUs (AMD EPYC)", "notes_on_the_results": {"notes": ["Its formation energy is from hcp Sc (space group P6_3/mmc, ferromagnetic in the lowest state that our search found in HSE06+D3, unlike the real metal; the moments lower it by about 60 meV per atom) and fcc Pd (space group Fm-3m, ferromagnetic in the lowest state that our search found in HSE06+D3, unlike the real metal; the moments lower it by about 50 meV per atom)."]}}, {"method": "HSEsol", "program": "our DFT code", "values": {"formation energy": -1.013}, "minus_measured": {"formation energy": -0.088}, "volume_above_measured_percent": -1.3, "vCPU_hours": 1.1, "longest_run": "Our DFT code, HSEsol relaxation (2 atoms, 1,372 k-points, 5 steps): 2.1 min on 16 vCPUs (Intel Xeon)", "notes_on_the_results": {"notes": ["Its formation energy is from hcp Sc (space group P6_3/mmc, ferromagnetic in the lowest state that our search found in HSEsol, unlike the real metal) and fcc Pd (space group Fm-3m, ferromagnetic in the lowest state that our search found in HSEsol, unlike the real metal)."]}}, {"method": "PBE0", "program": "our DFT code", "values": {"formation energy": -0.996}, "minus_measured": {"formation energy": -0.071}, "volume_above_measured_percent": 1.6, "vCPU_hours": 1.3, "longest_run": "Our DFT code, PBE0 relaxation (2 atoms, 1,372 k-points, 4 steps): 2.4 min on 16 vCPUs (AMD EPYC)", "notes_on_the_results": {"notes": ["Its formation energy is from hcp Sc (space group P6_3/mmc, ferromagnetic in the lowest state that our search found in PBE0, unlike the real metal) and fcc Pd (space group Fm-3m, ferromagnetic in the lowest state that our search found in PBE0, unlike the real metal)."]}}, {"method": "r²SCAN0", "program": "our DFT code", "values": {"formation energy": -1.01}, "minus_measured": {"formation energy": -0.085}, "volume_above_measured_percent": 0.5, "vCPU_hours": 1.1, "longest_run": "Our DFT code, r²SCAN0 relaxation (2 atoms, 1,372 k-points, 4 steps): 84 s on 16 vCPUs (AMD EPYC)", "notes_on_the_results": {"notes": ["Its formation energy is from hcp Sc (space group P6_3/mmc, ferromagnetic in the lowest state that our search found in r²SCAN0, unlike the real metal) and fcc Pd (space group Fm-3m, ferromagnetic in the lowest state that our search found in r²SCAN0, unlike the real metal)."]}}, {"method": "r²SCANh", "program": "our DFT code", "values": {"formation energy": -0.952}, "minus_measured": {"formation energy": -0.027}, "volume_above_measured_percent": 0.7, "vCPU_hours": 0.88, "longest_run": "Our DFT code, r²SCANh relaxation (2 atoms, 1,372 k-points, 4 steps): 79 s on 16 vCPUs (AMD EPYC)", "notes_on_the_results": {"notes": ["Its formation energy is from hcp Sc (space group P6_3/mmc, ferromagnetic in the lowest state that our search found in r²SCANh, unlike the real metal; the moments lower it by about 75 meV per atom) and fcc Pd (space group Fm-3m, ferromagnetic in the lowest state that our search found in r²SCANh, unlike the real metal)."]}}], "the RPA": [{"method": "RPA", "program": "VASP 6.6.1", "structure_from": "r²SCAN", "uncertainty_of_the_calculation": {"formation energy": 0.03, "cohesive energy": 0.15}, "notes": ["The RPA's orbitals, r²SCAN's and not PBEsol's, were chosen here partly because they matched measured energies and volumes slightly better, in tests that may have included this crystal."], "values": {"formation energy": -0.93, "cohesive energy": 4.68}, "minus_measured": {"formation energy": -0.01, "cohesive energy": -0.16}}]}, "without_a_value": [{"methods": ["r²SCAN-L in VASP"], "why": "Our set-up doesn't run it."}, {"methods": ["OFR2 in VASP"], "why": "Our set-up doesn't run it."}, {"methods": ["AFQMC on cohesion, on r²SCAN in our DFT code"], "why": "Our set-up doesn't run it: This set-up of AFQMC has no energy for a free atom of Pd."}, {"methods": ["diffusion Monte Carlo on cohesion, on r²SCAN in our DFT code"], "why": "Our set-up doesn't run it: As it's set up here, diffusion Monte Carlo takes only an insulator without moments, and this crystal isn't one."}]}